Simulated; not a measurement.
{"formula": "Cd2Re2O7", "space_group": "Fd-3m", "property": "cell", "units": {"volume": "Å³ per atom", "a": "Å"}, "notes": ["The measured volume is a single paper's, mostly at room temperature, and other papers' can differ from it by 1 or 2%.", "A calculated cell leaves out zero-point and thermal expansion, unless its method names them.", "The starting structure is a measured one from the Crystallography Open Database, with 22 atoms in the primitive cell.", "Each ground state has the lowest of a few collinear magnetic orders, which needn't be the real crystal's.", "A method without structure_from relaxed the crystal itself. Its time sums all of its runs on this crystal, with any search of magnetic orders. A method with structure_from starts from that ground state, whose runs its time leaves out, and so does one with relaxed_again_from, which then relaxes the crystal by its own method. Runs on elements and free atoms, which many crystals share, are mostly left out too. Machines differ, so like runs' times can differ severalfold. K-points are counted before symmetry."], "notes_on_several_methods": [{"methods": ["LDA", "RPBE", "BEEF-vdW", "vdW-DF2", "MS2", "r²SCAN", "r²SCAN+D3", "r²SCAN+D4", "r²SCAN+rVV10"], "note": "The ground state's runs didn't search the filling of the open d or f shell, so a state of lower energy, perhaps with a gap, may have been missed."}], "measured": [{"quantity": "volume", "value": 12.13, "conditions": "at an unlisted temperature", "source": "Donohue et al., Inorganic Chemistry 4, 1152, 1965; COD 4344503"}, {"quantity": "a", "value": 10.219, "conditions": "at an unlisted temperature", "source": "Donohue et al., Inorganic Chemistry 4, 1152, 1965; COD 4344503"}], "calculated": {"the local density approximation": [{"method": "LDA", "program": "our DFT code", "values": {"volume": 11.83, "a": 10.135}, "minus_measured": {"volume": -0.3, "a": -0.084}, "volume_above_measured_percent": -2.4, "magnetic_order": "ferromagnetic, undecided", "vCPU_hours": 0.36, "longest_run": "Our DFT code, LDA relaxation (22 atoms, 6×6×6 k-mesh, spin-polarised, 5 steps): 26 s on 16 vCPUs (Intel Xeon)"}], "GGAs": [{"method": "BLYP", "program": "our DFT code", "values": {"volume": 13.04}, "minus_measured": {"volume": 0.91}, "volume_above_measured_percent": 7.5, "magnetic_order": "none", "vCPU_hours": 29, "longest_run": "Our DFT code, BLYP relaxation (44 atoms, 64 k-points, spin-polarised, 13 steps): 45 min on 16 vCPUs (Intel Xeon)"}, {"method": "PBE", "program": "our DFT code", "values": {"volume": 12.62}, "minus_measured": {"volume": 0.49}, "volume_above_measured_percent": 4.1, "magnetic_order": "none", "vCPU_hours": 29, "longest_run": "Our DFT code, PBE relaxation (44 atoms, 72 k-points, spin-polarised, 14 steps): 47 min on 16 vCPUs (Intel Xeon)"}, {"method": "PBEsol", "program": "our DFT code", "values": {"volume": 12.18}, "minus_measured": {"volume": 0.05}, "volume_above_measured_percent": 0.4, "magnetic_order": "none", "vCPU_hours": 2.4, "longest_run": "Our DFT code, PBEsol single point (44 atoms, 245 k-points): 6.7 min on 4 vCPUs (Intel Xeon)"}, {"method": "revPBE", "program": "our DFT code", "values": {"volume": 12.85}, "minus_measured": {"volume": 0.72}, "volume_above_measured_percent": 6.0, "magnetic_order": "none", "vCPU_hours": 2.2, "longest_run": "Our DFT code, revPBE single point (44 atoms, 150 k-points, spin-polarised): 1.8 min on 16 vCPUs (AMD EPYC)"}, {"method": "RPBE", "program": "our DFT code", "values": {"volume": 12.94}, "minus_measured": {"volume": 0.81}, "volume_above_measured_percent": 6.7, "magnetic_order": "antiferromagnetic, too faint to trust", "vCPU_hours": 3.7, "longest_run": "Our DFT code, RPBE single point with band energies (44 atoms, 150 k-points, bands at 32 k-points, spin-polarised): 2.0 min on 16 vCPUs (AMD EPYC)"}], "GGAs with dispersion forces": [{"method": "BEEF-vdW", "program": "VASP 6.6.1", "values": {"volume": 12.75}, "minus_measured": {"volume": 0.62}, "volume_above_measured_percent": 5.1, "magnetic_order": "antiferromagnetic"}, {"method": "optB86b-vdW", "program": "VASP 6.6.1", "values": {"volume": 12.37}, "minus_measured": {"volume": 0.24}, "volume_above_measured_percent": 2.0, "magnetic_order": "none"}, {"method": "optB88-vdW", "program": "VASP 6.6.1", "values": {"volume": 12.5}, "minus_measured": {"volume": 0.37}, "volume_above_measured_percent": 3.1, "magnetic_order": "none"}, {"method": "PBE+D3", "program": "our DFT code", "values": {"volume": 12.41}, "minus_measured": {"volume": 0.28}, "volume_above_measured_percent": 2.3, "magnetic_order": "none", "vCPU_hours": 17, "longest_run": "Our DFT code, PBE+D3 relaxation (44 atoms, 72 k-points, spin-polarised, 13 steps): 25 min on 16 vCPUs (AMD EPYC)"}, {"method": "rev-vdW-DF2", "program": "VASP 6.6.1", "values": {"volume": 12.4}, "minus_measured": {"volume": 0.27}, "volume_above_measured_percent": 2.3, "magnetic_order": "none"}, {"method": "revPBE+D3", "program": "our DFT code", "values": {"volume": 12.43}, "minus_measured": {"volume": 0.3}, "volume_above_measured_percent": 2.5, "magnetic_order": "none", "vCPU_hours": 3.9, "longest_run": "Our DFT code, revPBE+D3 relaxation (44 atoms, 72 k-points, spin-polarised, 14 steps): 6.8 min on 16 vCPUs (Intel Xeon)"}, {"method": "vdW-DF-cx", "program": "VASP 6.6.1", "values": {"volume": 12.24}, "minus_measured": {"volume": 0.11}, "volume_above_measured_percent": 1.0, "magnetic_order": "none"}, {"method": "vdW-DF2", "program": "VASP 6.6.1", "values": {"volume": 13.29}, "minus_measured": {"volume": 1.16}, "volume_above_measured_percent": 9.6, "magnetic_order": "antiferromagnetic"}, {"method": "vdW-DF3-opt2", "program": "VASP 6.6.1", "values": {"volume": 12.35}, "minus_measured": {"volume": 0.22}, "volume_above_measured_percent": 1.8, "magnetic_order": "none"}], "meta-GGAs": [{"method": "MS2", "program": "VASP 6.6.1", "notes": ["In our tests on magnetic metals, MS2's runs in VASP on one structure settled in states up to 0.17 eV per atom apart."], "values": {"volume": 12.13, "a": 10.221}, "minus_measured": {"volume": 0.0, "a": 0.002}, "volume_above_measured_percent": 0.1, "magnetic_order": "antiferromagnetic"}, {"method": "revTPSS", "program": "VASP 6.6.1", "values": {"volume": 12.35}, "minus_measured": {"volume": 0.22}, "volume_above_measured_percent": 1.8, "magnetic_order": "none"}, {"method": "r²SCAN", "program": "our DFT code", "values": {"volume": 12.17, "a": 10.232}, "minus_measured": {"volume": 0.04, "a": 0.013}, "volume_above_measured_percent": 0.4, "magnetic_order": "antiferromagnetic", "vCPU_hours": 3.3, "longest_run": "Our DFT code, r²SCAN single point with band energies (44 atoms, 256 k-points, bands at 68 k-points, spin-polarised): 3.3 min on 16 vCPUs (AMD EPYC)"}, {"method": "r²SCAN+D3", "program": "our DFT code", "values": {"volume": 12.08, "a": 10.205}, "minus_measured": {"volume": -0.05, "a": -0.014}, "volume_above_measured_percent": -0.4, "magnetic_order": "antiferromagnetic, undecided", "vCPU_hours": 2.1, "longest_run": "Our DFT code, r²SCAN+D3 single point with band energies (44 atoms, 256 k-points, bands at 68 k-points, spin-polarised): 97 s on 16 vCPUs (AMD EPYC)"}, {"method": "r²SCAN+D4", "program": "our DFT code", "values": {"volume": 12.17, "a": 10.232}, "minus_measured": {"volume": 0.04, "a": 0.013}, "volume_above_measured_percent": 0.4, "magnetic_order": "antiferromagnetic, undecided", "vCPU_hours": 3.4, "longest_run": "Our DFT code, r²SCAN+D4 single point with band energies (44 atoms, 256 k-points, bands at 68 k-points, spin-polarised): 3.3 min on 16 vCPUs (AMD EPYC)"}, {"method": "r²SCAN+rVV10", "program": "our DFT code", "values": {"volume": 12.06, "a": 10.199}, "minus_measured": {"volume": -0.07, "a": -0.02}, "volume_above_measured_percent": -0.6, "magnetic_order": "antiferromagnetic, undecided", "vCPU_hours": 2.3, "longest_run": "Our DFT code, r²SCAN+rVV10 single point with band energies (44 atoms, 256 k-points, bands at 68 k-points, spin-polarised): 1.7 min on 16 vCPUs (AMD EPYC)"}], "hybrid functionals": [{"method": "B3LYP", "program": "our DFT code", "values": {"volume": 12.57}, "minus_measured": {"volume": 0.44}, "volume_above_measured_percent": 3.7, "magnetic_order": "antiferromagnetic, undecided", "vCPU_hours": 52, "longest_run": "Our DFT code, B3LYP single point (44 atoms, 16 k-points, spin-polarised): 18 min on 32 vCPUs (Intel Xeon)"}, {"method": "HSE06", "program": "our DFT code", "values": {"volume": 12.1, "a": 10.212}, "minus_measured": {"volume": -0.03, "a": -0.007}, "volume_above_measured_percent": -0.2, "magnetic_order": "ferromagnetic, undecided", "vCPU_hours": 16, "longest_run": "Our DFT code, HSE06 single point (44 atoms, 16 k-points, spin-polarised): 12 min on 32 vCPUs (AMD EPYC)"}, {"method": "HSE06+D3", "program": "our DFT code", "values": {"volume": 11.88, "a": 10.149}, "minus_measured": {"volume": -0.25, "a": -0.07}, "volume_above_measured_percent": -2.0, "magnetic_order": "ferromagnetic, undecided", "vCPU_hours": 67, "longest_run": "Our DFT code, HSE06+D3 relaxation (44 atoms, 16 k-points, spin-polarised, 10 steps): 96 min on 32 vCPUs (AMD EPYC)"}, {"method": "HSEsol", "program": "our DFT code", "values": {"volume": 11.82, "a": 10.131}, "minus_measured": {"volume": -0.31, "a": -0.088}, "volume_above_measured_percent": -2.6, "magnetic_order": "ferromagnetic, undecided", "vCPU_hours": 29, "longest_run": "Our DFT code, HSEsol relaxation (44 atoms, 16 k-points, spin-polarised, 10 steps): 28 min on 32 vCPUs (AMD EPYC)"}, {"method": "PBE0", "program": "our DFT code", "values": {"volume": 12.09, "a": 10.209}, "minus_measured": {"volume": -0.04, "a": -0.01}, "volume_above_measured_percent": -0.3, "magnetic_order": "ferromagnetic, undecided", "vCPU_hours": 25, "longest_run": "Our DFT code, PBE0 single point (44 atoms, 16 k-points, spin-polarised): 18 min on 32 vCPUs (Intel Xeon)"}, {"method": "r²SCAN0", "program": "our DFT code", "values": {"volume": 11.91, "a": 10.157}, "minus_measured": {"volume": -0.22, "a": -0.062}, "volume_above_measured_percent": -1.8, "magnetic_order": "ferromagnetic, undecided", "vCPU_hours": 18, "longest_run": "Our DFT code, r²SCAN0 single point (44 atoms, 16 k-points, spin-polarised): 11 min on 32 vCPUs (AMD EPYC)"}, {"method": "r²SCANh", "program": "our DFT code", "values": {"volume": 12.05, "a": 10.196}, "minus_measured": {"volume": -0.08, "a": -0.023}, "volume_above_measured_percent": -0.7, "magnetic_order": "ferromagnetic, undecided", "vCPU_hours": 14, "longest_run": "Our DFT code, r²SCANh single point (44 atoms, 16 k-points, spin-polarised): 11 min on 32 vCPUs (AMD EPYC)"}]}, "without_a_value": [{"methods": ["SCAN in VASP"], "why": "Our set-up doesn't run it."}, {"methods": ["AM05 in VASP"], "why": "Our set-up doesn't run it."}, {"methods": ["LAK in VASP"], "why": "Our set-up doesn't run it."}, {"methods": ["r²SCAN in VASP"], "why": "It gave no result. The electrons did not reach self-consistency."}, {"methods": ["OFR2 in VASP"], "why": "Our set-up doesn't run it."}], "notes_on_the_results": {"notes_on_several_methods": [{"methods": ["BLYP", "PBE", "PBEsol", "revPBE", "RPBE", "BEEF-vdW", "optB86b-vdW", "optB88-vdW", "PBE+D3", "rev-vdW-DF2", "revPBE+D3", "vdW-DF-cx", "vdW-DF2", "vdW-DF3-opt2", "revTPSS", "B3LYP"], "note": "Its relaxed structure has space group I-4m2."}]}}